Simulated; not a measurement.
{"formula": "FeCl2", "space_group": "R-3m", "property": "formation and cohesive energy", "units": {"formation energy": "eV per atom", "cohesive energy": "eV per atom"}, "notes": ["A measured enthalpy of formation is usually for about 298 K, and from the elements in their standard states. It includes zero-point motion and the heat that the compound and its elements take up from 0 K, which a calculated formation energy leaves out.", "The starting structure is a calculated one from the Materials Project, with 3 atoms in the primitive cell.", "The ground states with a U are in r²SCAN+U+rVV10 (U = 2.5 eV on Fe) and PBE+U (U = 3.5 eV on Fe).", "Each ground state has the lowest of a few collinear magnetic orders, which needn't be the real crystal's.", "A method without structure_from relaxed the crystal itself. Its time sums all of its runs on this crystal, with any search of magnetic orders. A method with structure_from starts from that ground state, whose runs its time leaves out, and so does one with relaxed_again_from, which then relaxes the crystal by its own method. Runs on elements and free atoms, which many crystals share, are mostly left out too. Machines differ, so like runs' times can differ severalfold. K-points are counted before symmetry."], "notes_on_several_methods": [{"methods": ["LDA", "BLYP", "PBE", "PBEsol", "revPBE", "RPBE", "BEEF-vdW", "optB88-vdW", "PBE+D3", "rev-vdW-DF2", "revPBE+D3", "rVV10", "vdW-DF-cx", "vdW-DF2", "vdW-DF3-opt2", "revTPSS", "r²SCAN in ABINIT 10.8.3"], "note": "The ground state's runs didn't search the filling of the open d or f shell, so a state of lower energy, perhaps with a gap, may have been missed."}], "caution": "Some of these results are doubtful; see the notes after them.", "measured": [{"quantity": "enthalpy of formation", "value": -1.179, "conditions": "at 298 K, from an assessment of thermochemical data, taken here to be of the form with space group R-3m", "source": "assessed by Parker and Khodakovskii, Journal of Physical and Chemical Reference Data, 1995"}, {"quantity": "cohesive energy", "value": 3.45, "conditions": "as an enthalpy, which we made from the first enthalpy of formation above and the elements' measured enthalpies of atomisation at 298 K", "source": "for the elements, McBride et al., NASA Glenn Coefficients for Calculating Thermodynamic Properties of Individual Species, 2002; Cox et al., CODATA Key Values for Thermodynamics, 1989", "remark": "Vibrations, and the free atoms' spin–orbit coupling, usually put such a value below the cohesive energy that is calculated without them, most of all with light or with heavy elements."}], "calculated": {"learned potentials": [{"method": "MACE-MPA-0 (a learned potential that was trained on PBE), at its own relaxed structure and not DFT's", "program": "UPET 0.3.1; MACE 0.3.16; ASE 3.30", "values": {"formation energy": -0.714}, "minus_measured": {"formation energy": 0.465}, "vCPU_hours": 0.21, "longest_run": "The learned potentials MACE-MPA-0, PET-MAD, PET-OMat and PET-OMATPES, relaxation in each (11 atoms): 40 s on 4 vCPUs (Intel Xeon)", "time_is_shared_with": ["PET-OMATPES"]}, {"method": "PET-OMATPES (a learned potential that was trained on r²SCAN), at its own relaxed structure and not DFT's", "program": "UPET 0.3.1; MACE 0.3.16; ASE 3.30", "values": {"formation energy": -1.08}, "minus_measured": {"formation energy": 0.099}, "vCPU_hours": 0.21, "longest_run": "The learned potentials MACE-MPA-0, PET-MAD, PET-OMat and PET-OMATPES, relaxation in each (11 atoms): 40 s on 4 vCPUs (Intel Xeon)", "time_is_shared_with": ["MACE-MPA-0"]}], "the local density approximation": [{"method": "LDA", "program": "our DFT code", "notes": ["Its PAW files were made for PBE, and in tests two programs' LDA formation energies typically differed by 0.01 eV per atom, and by 0.02 in oxides."], "values": {"formation energy": -0.779}, "minus_measured": {"formation energy": 0.4}, "magnetic_order": "antiferromagnetic", "vCPU_hours": 0.51, "longest_run": "Our DFT code, LDA single point (12 atoms, 108 k-points, spin-polarised, light settings): 28 s on 4 vCPUs (Intel Xeon)"}], "GGAs": [{"method": "BLYP", "program": "our DFT code", "caution": "Some of these results are doubtful; see the notes after them.", "values": {"formation energy": -0.804}, "minus_measured": {"formation energy": 0.375}, "magnetic_order": "ferromagnetic, undecided", "vCPU_hours": 2.8, "longest_run": "Our DFT code, BLYP relaxation, unconverged (3 atoms, 578 k-points, spin-polarised, 30 steps): 6.4 min on 4 vCPUs (Intel Xeon)", "notes_on_the_results": {"notes": ["Its relaxation moved far from the starting structure, so its bonding may differ from the real crystal's."]}}, {"method": "PBE", "program": "VASP 6.6.1", "values": {"formation energy": -0.746}, "minus_measured": {"formation energy": 0.433}, "magnetic_order": "ferromagnetic, undecided"}, {"method": "PBE", "program": "our DFT code", "values": {"formation energy": -0.755}, "minus_measured": {"formation energy": 0.424}, "magnetic_order": "antiferromagnetic, undecided", "vCPU_hours": 1.2, "longest_run": "Our DFT code, PBE relaxation (6 atoms, 1,600 k-points, spin-polarised, 7 steps): 2.2 min on 16 vCPUs (Intel Xeon)"}, {"method": "PBEsol", "program": "our DFT code", "values": {"formation energy": -0.742}, "minus_measured": {"formation energy": 0.437}, "magnetic_order": "antiferromagnetic", "vCPU_hours": 3.3, "longest_run": "Our DFT code, PBEsol relaxation (12 atoms, 180 k-points, spin-polarised, 12 steps): 4.5 min on 16 vCPUs (Intel Xeon)", "notes_on_the_results": {"notes": ["Its formation energy is from hcp Fe (space group P6_3/mmc, antiferromagnetic in PBEsol, unlike the real metal; PBEsol puts this form 37 meV per atom lower than bcc Fe) and Cl₂ molecules."]}}, {"method": "PBEsol", "program": "VASP 6.6.1", "values": {"formation energy": -0.734}, "minus_measured": {"formation energy": 0.445}, "magnetic_order": "antiferromagnetic", "notes_on_the_results": {"notes": ["Its formation energy is from hcp Fe (space group P6_3/mmc, antiferromagnetic in PBEsol, unlike the real metal; PBEsol puts this form 36 meV per atom lower than bcc Fe) and Cl₂ molecules."]}}, {"method": "revPBE", "program": "our DFT code", "caution": "Some of these results are doubtful; see the notes after them.", "values": {"formation energy": -0.702}, "minus_measured": {"formation energy": 0.477}, "magnetic_order": "ferromagnetic, undecided", "vCPU_hours": 1.0, "longest_run": "Our DFT code, revPBE single point (12 atoms, 64 k-points, spin-polarised, light settings): 3.5 min on 4 vCPUs (Intel Xeon)", "notes_on_the_results": {"notes": ["Its relaxation moved far from the starting structure, so its bonding may differ from the real crystal's."]}}, {"method": "RPBE", "program": "our DFT code", "caution": "Some of these results are doubtful; see the notes after them.", "values": {"formation energy": -0.721}, "minus_measured": {"formation energy": 0.458}, "magnetic_order": "ferromagnetic, undecided", "vCPU_hours": 1.2, "longest_run": "Our DFT code, RPBE relaxation (3 atoms, 578 k-points, spin-polarised, 14 steps): 2.3 min on 4 vCPUs (Intel Xeon)"}], "GGAs with dispersion forces": [{"method": "BEEF-vdW", "program": "VASP 6.6.1", "values": {"formation energy": -0.88}, "minus_measured": {"formation energy": 0.299}, "magnetic_order": "ferromagnetic, undecided"}, {"method": "optB88-vdW", "program": "VASP 6.6.1", "values": {"formation energy": -0.946}, "minus_measured": {"formation energy": 0.233}, "magnetic_order": "antiferromagnetic, undecided"}, {"method": "PBE+D3", "program": "our DFT code", "caution": "Some of these results are doubtful; see the notes after them.", "values": {"formation energy": -0.872}, "minus_measured": {"formation energy": 0.307}, "magnetic_order": "antiferromagnetic, undecided", "vCPU_hours": 2.1, "longest_run": "Our DFT code, PBE+D3 relaxation (12 atoms, 162 k-points, spin-polarised, 18 steps): 2.5 min on 16 vCPUs (AMD EPYC)"}, {"method": "rev-vdW-DF2", "program": "VASP 6.6.1", "values": {"formation energy": -0.865}, "minus_measured": {"formation energy": 0.314}, "magnetic_order": "antiferromagnetic, undecided"}, {"method": "revPBE+D3", "program": "our DFT code", "caution": "Some of these results are doubtful; see the notes after them.", "values": {"formation energy": -0.922}, "minus_measured": {"formation energy": 0.257}, "magnetic_order": "antiferromagnetic, undecided", "vCPU_hours": 1.8, "longest_run": "Our DFT code, revPBE+D3 relaxation (12 atoms, 162 k-points, spin-polarised, 20 steps): 2.5 min on 16 vCPUs (AMD EPYC)"}, {"method": "rVV10", "program": "VASP 6.6.1", "values": {"formation energy": -0.886}, "minus_measured": {"formation energy": 0.293}, "magnetic_order": "antiferromagnetic, undecided"}, {"method": "vdW-DF-cx", "program": "VASP 6.6.1", "values": {"formation energy": -0.85}, "minus_measured": {"formation energy": 0.329}, "magnetic_order": "antiferromagnetic"}, {"method": "vdW-DF2", "program": "VASP 6.6.1", "values": {"formation energy": -0.997}, "minus_measured": {"formation energy": 0.182}, "magnetic_order": "antiferromagnetic, undecided"}, {"method": "vdW-DF3-opt2", "program": "VASP 6.6.1", "values": {"formation energy": -0.887}, "minus_measured": {"formation energy": 0.292}, "magnetic_order": "antiferromagnetic, undecided"}, {"method": "BEEF-vdW, with its ensemble's spread", "program": "VASP 6.6.1", "relaxed_again_from": "r²SCAN+U+rVV10", "magnetic_order_of_its_ground_state": "antiferromagnetic", "uncertainty_of_the_calculation": {"formation energy": 0.2}, "values": {"formation energy": -0.879}, "minus_measured": {"formation energy": 0.3}}], "meta-GGAs": [{"method": "LAK", "program": "VASP 6.6.1", "values": {"formation energy": -1.242}, "minus_measured": {"formation energy": -0.063}, "magnetic_order": "antiferromagnetic, undecided"}, {"method": "MS2", "program": "VASP 6.6.1", "values": {"formation energy": -0.911}, "minus_measured": {"formation energy": 0.268}, "magnetic_order": "antiferromagnetic, undecided"}, {"method": "revTPSS", "program": "VASP 6.6.1", "notes": ["In our tests this functional took one or more elements, which it isn't run on, to energies that seem too low by over 0.1 eV per atom. A compound could do the same."], "caution": "Some of these results are doubtful; see the notes after them.", "values": {"formation energy": -0.718}, "minus_measured": {"formation energy": 0.461}, "magnetic_order": "antiferromagnetic, undecided", "notes_on_the_results": {"notes": ["Its relaxation moved far from the starting structure, so its bonding may differ from the real crystal's."]}}, {"method": "r²SCAN", "program": "our DFT code", "values": {"formation energy": -1.099, "cohesive energy": 3.52}, "minus_measured": {"formation energy": 0.08, "cohesive energy": 0.07}, "magnetic_order": "antiferromagnetic, undecided", "vCPU_hours": 1.6, "longest_run": "Our DFT code, r²SCAN relaxation (12 atoms, 72 k-points, spin-polarised, 15 steps): 94 s on 16 vCPUs (AMD EPYC)"}, {"method": "r²SCAN+D3", "program": "our DFT code", "caution": "Some of these results are doubtful; see the notes after them.", "values": {"formation energy": -1.159}, "minus_measured": {"formation energy": 0.02}, "magnetic_order": "antiferromagnetic, undecided", "vCPU_hours": 2.2, "longest_run": "Our DFT code, r²SCAN+D3 relaxation (6 atoms, 432 k-points, spin-polarised, 11 steps): 2.6 min on 16 vCPUs (Intel Xeon)"}, {"method": "r²SCAN+D4", "program": "our DFT code", "values": {"formation energy": -1.153}, "minus_measured": {"formation energy": 0.026}, "magnetic_order": "antiferromagnetic, undecided", "vCPU_hours": 2.7, "longest_run": "Our DFT code, r²SCAN+D4 relaxation (12 atoms, 72 k-points, spin-polarised, 15 steps): 3.6 min on 16 vCPUs (Intel Xeon)"}, {"method": "r²SCAN+rVV10", "program": "our DFT code", "values": {"formation energy": -1.148, "cohesive energy": 3.66}, "minus_measured": {"formation energy": 0.031, "cohesive energy": 0.21}, "magnetic_order": "antiferromagnetic, undecided", "vCPU_hours": 1.9, "longest_run": "Our DFT code, r²SCAN+rVV10 relaxation (3 atoms, 578 k-points, spin-polarised, 11 steps): 86 s on 4 vCPUs (AMD EPYC)"}], "functionals with a Hubbard U": [{"method": "PBE+U", "program": "our DFT code", "is_fitted_to_such_measurements": true, "notes": ["The reference energies of O₂, F₂, Cl₂ and each metal with a U, and most values of U, were fitted to measured formation enthalpies, which may have included this crystal's."], "values": {"formation energy": -1.259}, "minus_measured": {"formation energy": -0.08}, "magnetic_order": "antiferromagnetic", "vCPU_hours": 6.4, "longest_run": "Our DFT code, PBE+U relaxation, stopped by an error (6 atoms, 256 k-points, spin-polarised, 30 steps): 19 min on 16 vCPUs (Intel Xeon)"}, {"method": "r²SCAN+U+rVV10", "program": "our DFT code", "is_fitted_to_such_measurements": true, "notes": ["The reference energies of O₂, F₂, Cl₂ and each metal with a U, and most values of U, were fitted to measured formation enthalpies, which may have included this crystal's."], "values": {"formation energy": -1.218}, "minus_measured": {"formation energy": -0.039}, "magnetic_order": "antiferromagnetic", "vCPU_hours": 2.6, "longest_run": "Our DFT code, r²SCAN+U+rVV10 relaxation (3 atoms, 192 k-points, spin-polarised, 29 steps): 10 min on 4 vCPUs (Intel Xeon)"}], "hybrid functionals": [{"method": "B3LYP", "program": "our DFT code", "caution": "Some of these results are doubtful; see the notes after them.", "values": {"formation energy": -1.283}, "minus_measured": {"formation energy": -0.104}, "magnetic_order": "ferromagnetic, undecided", "vCPU_hours": 190, "longest_run": "Our DFT code, B3LYP relaxation, unfinished (12 atoms, 64 k-points, spin-polarised): 5.0 h on 16 vCPUs (Intel Xeon)"}, {"method": "HSE06", "program": "our DFT code", "values": {"formation energy": -1.315}, "minus_measured": {"formation energy": -0.136}, "magnetic_order": "antiferromagnetic, undecided", "vCPU_hours": 36, "longest_run": "Our DFT code, HSE06 relaxation (12 atoms, 64 k-points, spin-polarised, 10 steps): 60 min on 16 vCPUs (Intel Xeon)"}, {"method": "HSE06+D3", "program": "our DFT code", "caution": "Some of these results are doubtful; see the notes after them.", "values": {"formation energy": -1.429}, "minus_measured": {"formation energy": -0.25}, "magnetic_order": "antiferromagnetic, undecided", "vCPU_hours": 13, "longest_run": "Our DFT code, HSE06+D3 relaxation (12 atoms, 64 k-points, spin-polarised, 7 steps): 19 min on 16 vCPUs (AMD EPYC)"}, {"method": "HSEsol", "program": "our DFT code", "values": {"formation energy": -1.289}, "minus_measured": {"formation energy": -0.11}, "magnetic_order": "antiferromagnetic, undecided", "vCPU_hours": 29, "longest_run": "Our DFT code, HSEsol relaxation (12 atoms, 64 k-points, spin-polarised, 9 steps): 66 min on 16 vCPUs (Intel Xeon)"}, {"method": "PBE0", "program": "our DFT code", "values": {"formation energy": -1.322}, "minus_measured": {"formation energy": -0.143}, "magnetic_order": "antiferromagnetic, undecided", "vCPU_hours": 25, "longest_run": "Our DFT code, PBE0 relaxation (12 atoms, 64 k-points, spin-polarised, 10 steps): 38 min on 16 vCPUs (AMD EPYC)"}, {"method": "r²SCAN0", "program": "our DFT code", "values": {"formation energy": -1.546}, "minus_measured": {"formation energy": -0.367}, "magnetic_order": "antiferromagnetic, undecided", "vCPU_hours": 18, "longest_run": "Our DFT code, r²SCAN0 relaxation (12 atoms, 64 k-points, spin-polarised, 5 steps): 26 min on 16 vCPUs (Intel Xeon)"}, {"method": "r²SCANh", "program": "our DFT code", "values": {"formation energy": -1.286}, "minus_measured": {"formation energy": -0.107}, "magnetic_order": "antiferromagnetic, undecided", "vCPU_hours": 15, "longest_run": "Our DFT code, r²SCANh relaxation (12 atoms, 64 k-points, spin-polarised, 5 steps): 22 min on 16 vCPUs (Intel Xeon)"}]}, "without_a_value": [{"methods": ["AM05 in VASP"], "why": "It ran, and gave no value of this that we count. Its report says: Elemental Cl couldn't be calculated in AM05, so there is no formation energy."}, {"methods": ["optB86b-vdW in VASP"], "why": "It ran, and gave no value of this that we count. Its report says: Elemental Fe couldn't be calculated in optB86b-vdW, so there is no formation energy."}, {"methods": ["r²SCAN in VASP", "r²SCAN-L in VASP"], "why": "It gave no result. The electrons settled in another state when the bands were calculated."}, {"methods": ["SCAN in VASP"], "why": "Our set-up doesn't run it."}, {"methods": ["OFR2 in VASP"], "why": "Our set-up doesn't run it."}, {"methods": ["AFQMC on cohesion"], "why": "Our set-up doesn't run it: As it's set up here, AFQMC walks closed shells at one k-point, so it takes only an insulator without moments, and this crystal isn't one."}, {"methods": ["diffusion Monte Carlo on cohesion"], "why": "Our set-up doesn't run it: As it's set up here, diffusion Monte Carlo takes only an insulator without moments, and this crystal isn't one."}, {"methods": ["the RPA on formation and cohesion"], "why": "It gave no result. Started afresh, as the RPA's runs are, r²SCAN didn't reach the state that it was relaxed in. It gave up to 3.6 μB on an atom, and no gap."}], "notes_on_the_results": {"notes_on_several_methods": [{"methods": ["BLYP", "revPBE", "RPBE", "revTPSS", "B3LYP"], "note": "Its layers, chains or molecules are all but unbound in this functional, so its volume probably depends on where the relaxation stopped."}, {"methods": ["PBEsol", "vdW-DF-cx", "BEEF-vdW, with its ensemble's spread", "LAK", "MS2", "PBE+U", "r²SCAN+U+rVV10", "B3LYP"], "note": "Its relaxed structure has space group C2/m."}, {"methods": ["PBE+D3", "revPBE+D3", "r²SCAN+D3", "HSE06+D3"], "note": "D3's coefficients change steeply with this crystal's size, which may have given it a false cell, energy, modulus or magnetic order."}]}}